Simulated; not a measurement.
{"formula": "Os", "space_group": "P6_3/mmc", "property": "cell", "units": {"volume": "Å³ per atom", "a": "Å", "c": "Å"}, "notes": ["The measured volume is a single paper's, mostly at room temperature, and other papers' can differ from it by 1 or 2%.", "A calculated cell leaves out zero-point and thermal expansion, unless its method names them.", "The starting structure is a measured one from the Crystallography Open Database, with 2 atoms in the primitive cell.", "A method without structure_from relaxed the crystal itself. Its time sums all of its runs on this crystal, with any search of magnetic orders. A method with structure_from starts from that ground state, whose runs its time leaves out, and so does one with relaxed_again_from, which then relaxes the crystal by its own method. Runs on elements and free atoms, which many crystals share, are mostly left out too. Machines differ, so like runs' times can differ severalfold. K-points are counted before symmetry."], "measured": [{"quantity": "volume", "value": 13.98, "conditions": "at an unlisted temperature", "source": "Zapiski Vserossijskogo Mineralogicheskogo Obshchestva 127, 41, 1998; COD 9017843"}, {"quantity": "a", "value": 2.734, "conditions": "at an unlisted temperature", "source": "Zapiski Vserossijskogo Mineralogicheskogo Obshchestva 127, 41, 1998; COD 9017843"}, {"quantity": "c", "value": 4.32, "conditions": "at an unlisted temperature", "source": "Zapiski Vserossijskogo Mineralogicheskogo Obshchestva 127, 41, 1998; COD 9017843"}], "calculated": {"the local density approximation": [{"method": "LDA", "program": "our DFT code", "values": {"volume": 13.7, "a": 2.716, "c": 4.289}, "minus_measured": {"volume": -0.28, "a": -0.018, "c": -0.031}, "volume_above_measured_percent": -2.0, "vCPU_hours": 0.066, "longest_run": "Our DFT code, LDA relaxation (2 atoms, 9,216 k-points, 4 steps): 24 s on 4 vCPUs (Intel Xeon)"}], "GGAs": [{"method": "AM05", "program": "VASP 6.6.1", "values": {"volume": 13.79, "a": 2.722, "c": 4.3}, "minus_measured": {"volume": -0.19, "a": -0.012, "c": -0.02}, "volume_above_measured_percent": -1.3}, {"method": "BLYP", "program": "our DFT code", "values": {"volume": 14.9, "a": 2.796, "c": 4.401}, "minus_measured": {"volume": 0.92, "a": 0.062, "c": 0.081}, "volume_above_measured_percent": 6.6, "vCPU_hours": 0.077, "longest_run": "Our DFT code, BLYP relaxation (2 atoms, 8,640 k-points, 4 steps): 27 s on 4 vCPUs (Intel Xeon)"}, {"method": "PBE", "program": "our DFT code", "values": {"volume": 14.28, "a": 2.754, "c": 4.346}, "minus_measured": {"volume": 0.3, "a": 0.02, "c": 0.026}, "volume_above_measured_percent": 2.1, "vCPU_hours": 0.069, "longest_run": "Our DFT code, PBE relaxation (2 atoms, 8,640 k-points, 4 steps): 24 s on 4 vCPUs (Intel Xeon)"}, {"method": "PBEsol", "program": "our DFT code", "values": {"volume": 13.89, "a": 2.729, "c": 4.309}, "minus_measured": {"volume": -0.09, "a": -0.005, "c": -0.011}, "volume_above_measured_percent": -0.7, "vCPU_hours": 0.073, "longest_run": "Our DFT code, PBEsol relaxation (2 atoms, 9,216 k-points, 4 steps): 26 s on 4 vCPUs (Intel Xeon)"}, {"method": "revPBE", "program": "our DFT code", "values": {"volume": 14.38, "a": 2.761, "c": 4.356}, "minus_measured": {"volume": 0.4, "a": 0.027, "c": 0.036}, "volume_above_measured_percent": 2.8, "vCPU_hours": 0.071, "longest_run": "Our DFT code, revPBE relaxation (2 atoms, 8,640 k-points, 4 steps): 24 s on 4 vCPUs (Intel Xeon)"}, {"method": "RPBE", "program": "our DFT code", "values": {"volume": 14.42, "a": 2.764, "c": 4.36}, "minus_measured": {"volume": 0.44, "a": 0.03, "c": 0.04}, "volume_above_measured_percent": 3.1, "vCPU_hours": 0.093, "longest_run": "Our DFT code, RPBE relaxation (2 atoms, 8,640 k-points, 4 steps): 37 s on 4 vCPUs (Intel Xeon)"}, {"method": "PBEsol, at 300 K with vibrations, on the crystal relaxed again in that", "program": "Our DFT code; the learned potential PET-OMAD; the learned potential PET-MAD; the learned potential PET-OMat", "relaxed_again_from": "r²SCAN", "calculation": "quasi-harmonic phonons", "notes": ["Learned potentials only chose its wavevectors and screened its stability."], "values": {"volume": 13.96}, "details": {"volume": "and 13.89 without them"}, "minus_measured": {"volume": -0.02}, "vCPU_hours": 0.55, "longest_run": "Our DFT code, PBEsol single point (8 atoms, 252 k-points): 39 s on 4 vCPUs (Intel Xeon)"}], "GGAs with dispersion forces": [{"method": "BEEF-vdW", "program": "VASP 6.6.1", "values": {"volume": 14.35, "a": 2.758, "c": 4.355}, "minus_measured": {"volume": 0.37, "a": 0.024, "c": 0.035}, "volume_above_measured_percent": 2.6}, {"method": "optB86b-vdW", "program": "VASP 6.6.1", "values": {"volume": 14.12, "a": 2.744, "c": 4.331}, "minus_measured": {"volume": 0.14, "a": 0.01, "c": 0.011}, "volume_above_measured_percent": 1.0}, {"method": "optB88-vdW", "program": "VASP 6.6.1", "values": {"volume": 14.36, "a": 2.76, "c": 4.353}, "minus_measured": {"volume": 0.38, "a": 0.026, "c": 0.033}, "volume_above_measured_percent": 2.7}, {"method": "PBE+D3", "program": "our DFT code", "values": {"volume": 14.01, "a": 2.737, "c": 4.321}, "minus_measured": {"volume": 0.03, "a": 0.003, "c": 0.001}, "volume_above_measured_percent": 0.2, "vCPU_hours": 0.06, "longest_run": "Our DFT code, PBE+D3 relaxation (2 atoms, 8,640 k-points, 4 steps): 21 s on 4 vCPUs (Intel Xeon)"}, {"method": "rev-vdW-DF2", "program": "VASP 6.6.1", "values": {"volume": 14.14, "a": 2.745, "c": 4.333}, "minus_measured": {"volume": 0.16, "a": 0.011, "c": 0.013}, "volume_above_measured_percent": 1.1}, {"method": "revPBE+D3", "program": "our DFT code", "values": {"volume": 13.89, "a": 2.728, "c": 4.312}, "minus_measured": {"volume": -0.09, "a": -0.006, "c": -0.008}, "volume_above_measured_percent": -0.6, "vCPU_hours": 0.068, "longest_run": "Our DFT code, revPBE+D3 relaxation (2 atoms, 9,216 k-points, 4 steps): 25 s on 4 vCPUs (Intel Xeon)"}, {"method": "rVV10", "program": "VASP 6.6.1", "values": {"volume": 14.71, "a": 2.781, "c": 4.392}, "minus_measured": {"volume": 0.73, "a": 0.047, "c": 0.072}, "volume_above_measured_percent": 5.2}, {"method": "vdW-DF-cx", "program": "VASP 6.6.1", "values": {"volume": 13.98, "a": 2.735, "c": 4.317}, "minus_measured": {"volume": 0.0, "a": 0.001, "c": -0.003}, "volume_above_measured_percent": 0.0}, {"method": "vdW-DF2", "program": "VASP 6.6.1", "values": {"volume": 15.34, "a": 2.822, "c": 4.448}, "minus_measured": {"volume": 1.36, "a": 0.088, "c": 0.128}, "volume_above_measured_percent": 9.7}, {"method": "vdW-DF3-opt2", "program": "VASP 6.6.1", "values": {"volume": 14.11, "a": 2.744, "c": 4.33}, "minus_measured": {"volume": 0.13, "a": 0.01, "c": 0.01}, "volume_above_measured_percent": 0.9}], "meta-GGAs": [{"method": "LAK", "program": "VASP 6.6.1", "values": {"volume": 14.27, "a": 2.757, "c": 4.337}, "minus_measured": {"volume": 0.29, "a": 0.023, "c": 0.017}, "volume_above_measured_percent": 2.1}, {"method": "MS2", "program": "VASP 6.6.1", "values": {"volume": 13.8, "a": 2.722, "c": 4.299}, "minus_measured": {"volume": -0.18, "a": -0.012, "c": -0.021}, "volume_above_measured_percent": -1.3}, {"method": "OFR2", "program": "VASP 6.6.1", "values": {"volume": 13.91, "a": 2.73, "c": 4.31}, "minus_measured": {"volume": -0.07, "a": -0.004, "c": -0.01}, "volume_above_measured_percent": -0.5}, {"method": "revTPSS", "program": "VASP 6.6.1", "values": {"volume": 13.88, "a": 2.727, "c": 4.31}, "minus_measured": {"volume": -0.1, "a": -0.007, "c": -0.01}, "volume_above_measured_percent": -0.7}, {"method": "r²SCAN", "program": "our DFT code", "values": {"volume": 14.01, "a": 2.738, "c": 4.316}, "minus_measured": {"volume": 0.03, "a": 0.004, "c": -0.004}, "volume_above_measured_percent": 0.2, "vCPU_hours": 0.11, "longest_run": "Our DFT code, r²SCAN relaxation (2 atoms, 8,640 k-points, 4 steps): 33 s on 4 vCPUs (Intel Xeon)"}, {"method": "r²SCAN", "program": "VASP 6.6.1", "values": {"volume": 14.01, "a": 2.738, "c": 4.317}, "minus_measured": {"volume": 0.03, "a": 0.004, "c": -0.003}, "volume_above_measured_percent": 0.2}, {"method": "r²SCAN+D3", "program": "our DFT code", "values": {"volume": 13.9, "a": 2.73, "c": 4.307}, "minus_measured": {"volume": -0.08, "a": -0.004, "c": -0.013}, "volume_above_measured_percent": -0.6, "vCPU_hours": 0.11, "longest_run": "Our DFT code, r²SCAN+D3 relaxation (2 atoms, 9,216 k-points, 4 steps): 38 s on 4 vCPUs (Intel Xeon)"}, {"method": "r²SCAN+D4", "program": "our DFT code", "values": {"volume": 13.95, "a": 2.733, "c": 4.311}, "minus_measured": {"volume": -0.03, "a": -0.001, "c": -0.009}, "volume_above_measured_percent": -0.3, "vCPU_hours": 0.1, "longest_run": "Our DFT code, r²SCAN+D4 relaxation (2 atoms, 9,216 k-points, 4 steps): 36 s on 4 vCPUs (Intel Xeon)"}, {"method": "r²SCAN+rVV10", "program": "our DFT code", "values": {"volume": 13.91, "a": 2.731, "c": 4.308}, "minus_measured": {"volume": -0.07, "a": -0.003, "c": -0.012}, "volume_above_measured_percent": -0.5, "vCPU_hours": 0.13, "longest_run": "Our DFT code, r²SCAN+rVV10 relaxation (2 atoms, 9,216 k-points, 4 steps): 42 s on 4 vCPUs (Intel Xeon)"}, {"method": "SCAN", "program": "VASP 6.6.1", "values": {"volume": 13.68, "a": 2.717, "c": 4.279}, "minus_measured": {"volume": -0.3, "a": -0.017, "c": -0.041}, "volume_above_measured_percent": -2.1}, {"method": "r²SCAN, at 300 K with vibrations", "program": "Our DFT code; the learned potential PET-OMAD; the learned potential PET-MAD; the learned potential PET-OMat", "structure_from": "r²SCAN", "calculation": "quasi-harmonic phonons", "notes": ["Learned potentials only chose its wavevectors and screened its stability."], "values": {"volume": 14.08}, "details": {"volume": "and 14.01 without them"}, "minus_measured": {"volume": 0.1}, "vCPU_hours": 1.1, "H100_GPU_hours": 0.0008, "longest_run": "Our DFT code, r²SCAN single point (8 atoms, 288 k-points): 97 s on 4 vCPUs (Intel Xeon)"}], "hybrid functionals": [{"method": "B3LYP", "program": "our DFT code", "values": {"volume": 14.37, "a": 2.767, "c": 4.336}, "minus_measured": {"volume": 0.39, "a": 0.033, "c": 0.016}, "volume_above_measured_percent": 2.8, "vCPU_hours": 2.6, "longest_run": "Our DFT code, B3LYP single point (2 atoms, 1,764 k-points, spin-polarised): 3.8 min on 16 vCPUs (Intel Xeon)"}, {"method": "HSE06", "program": "our DFT code", "values": {"volume": 13.8, "a": 2.728, "c": 4.284}, "minus_measured": {"volume": -0.18, "a": -0.006, "c": -0.036}, "volume_above_measured_percent": -1.3, "vCPU_hours": 2.3, "longest_run": "Our DFT code, HSE06 relaxation (2 atoms, 1,764 k-points, 5 steps): 5.2 min on 16 vCPUs (AMD EPYC)"}, {"method": "HSE06+D3", "program": "our DFT code", "values": {"volume": 13.47, "a": 2.705, "c": 4.254}, "minus_measured": {"volume": -0.51, "a": -0.029, "c": -0.066}, "volume_above_measured_percent": -3.6, "vCPU_hours": 0.94, "longest_run": "Our DFT code, HSE06+D3 relaxation (2 atoms, 1,764 k-points, 5 steps): 83 s on 16 vCPUs (AMD EPYC)"}, {"method": "HSEsol", "program": "our DFT code", "values": {"volume": 13.6, "a": 2.714, "c": 4.264}, "minus_measured": {"volume": -0.38, "a": -0.02, "c": -0.056}, "volume_above_measured_percent": -2.8, "vCPU_hours": 2.0, "longest_run": "Our DFT code, HSEsol relaxation (2 atoms, 1,764 k-points, 5 steps): 4.1 min on 16 vCPUs (Intel Xeon)"}, {"method": "PBE0", "program": "our DFT code", "values": {"volume": 13.81, "a": 2.727, "c": 4.289}, "minus_measured": {"volume": -0.17, "a": -0.007, "c": -0.031}, "volume_above_measured_percent": -1.2, "vCPU_hours": 3.3, "longest_run": "Our DFT code, PBE0 relaxation (2 atoms, 1,764 k-points, 5 steps): 6.6 min on 16 vCPUs (Intel Xeon)"}, {"method": "r²SCAN0", "program": "our DFT code", "values": {"volume": 13.67, "a": 2.718, "c": 4.273}, "minus_measured": {"volume": -0.31, "a": -0.016, "c": -0.047}, "volume_above_measured_percent": -2.3, "vCPU_hours": 1.4, "longest_run": "Our DFT code, r²SCAN0 relaxation (2 atoms, 1,764 k-points, 5 steps): 92 s on 16 vCPUs (AMD EPYC)"}, {"method": "r²SCANh", "program": "our DFT code", "values": {"volume": 13.87, "a": 2.731, "c": 4.294}, "minus_measured": {"volume": -0.11, "a": -0.003, "c": -0.026}, "volume_above_measured_percent": -0.8, "vCPU_hours": 1.5, "longest_run": "Our DFT code, r²SCANh relaxation (2 atoms, 1,764 k-points, 5 steps): 1.9 min on 16 vCPUs (Intel Xeon)"}]}, "without_a_value": [{"methods": ["AFQMC on the volume, on r²SCAN in our DFT code"], "why": "Our set-up doesn't run it: As it's set up here, AFQMC walks closed shells at one k-point, so it takes only an insulator without moments, and this crystal isn't one."}]}